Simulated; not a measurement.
{"formula": "RuAs2", "space_group": "Pnnm", "property": "cell", "units": {"volume": "Å³ per atom", "a": "Å", "b": "Å", "c": "Å"}, "notes": ["The measured volume is a single paper's, mostly at room temperature, and other papers' can differ from it by 1 or 2%.", "A calculated cell leaves out zero-point and thermal expansion, unless its method names them.", "The starting structure is a measured one from the Crystallography Open Database, with 6 atoms in the primitive cell.", "A method without structure_from relaxed the crystal itself. Its time sums all of its runs on this crystal, with any search of magnetic orders. A method with structure_from starts from that ground state, whose runs its time leaves out, and so does one with relaxed_again_from, which then relaxes the crystal by its own method. Runs on elements and free atoms, which many crystals share, are mostly left out too. Machines differ, so like runs' times can differ severalfold. K-points are counted before symmetry."], "measured": [{"quantity": "volume", "value": 16.6, "conditions": "at an unlisted temperature", "source": "Acta Chemica Scandinavica A 31, 253, 1977; COD 9009914"}, {"quantity": "a", "value": 5.428, "conditions": "at an unlisted temperature", "source": "Acta Chemica Scandinavica A 31, 253, 1977; COD 9009914"}, {"quantity": "b", "value": 6.183, "conditions": "at an unlisted temperature", "source": "Acta Chemica Scandinavica A 31, 253, 1977; COD 9009914"}, {"quantity": "c", "value": 2.968, "conditions": "at an unlisted temperature", "source": "Acta Chemica Scandinavica A 31, 253, 1977; COD 9009914"}], "calculated": {"the local density approximation": [{"method": "LDA", "program": "our DFT code", "values": {"volume": 16.24, "a": 5.391, "b": 6.128, "c": 2.95}, "minus_measured": {"volume": -0.36, "a": -0.037, "b": -0.055, "c": -0.018}, "volume_above_measured_percent": -2.2, "vCPU_hours": 0.052, "longest_run": "Our DFT code, LDA relaxation (6 atoms, 200 k-points, 6 steps): 13 s on 4 vCPUs (AMD EPYC)"}], "GGAs": [{"method": "AM05", "program": "VASP 6.6.1", "values": {"volume": 16.45, "a": 5.421, "b": 6.157, "c": 2.957}, "minus_measured": {"volume": -0.15, "a": -0.007, "b": -0.026, "c": -0.011}, "volume_above_measured_percent": -0.9}, {"method": "BLYP", "program": "our DFT code", "values": {"volume": 18.27, "a": 5.556, "b": 6.351, "c": 3.106}, "minus_measured": {"volume": 1.67, "a": 0.128, "b": 0.168, "c": 0.138}, "volume_above_measured_percent": 10.0, "vCPU_hours": 0.057, "longest_run": "Our DFT code, BLYP single point with band energies (6 atoms, 216 k-points, bands at 212 k-points): 8 s on 4 vCPUs (AMD EPYC)"}, {"method": "PBE", "program": "VASP 6.6.1", "values": {"volume": 17.18, "a": 5.487, "b": 6.241, "c": 3.011}, "minus_measured": {"volume": 0.58, "a": 0.059, "b": 0.058, "c": 0.043}, "volume_above_measured_percent": 3.5}, {"method": "PBE", "program": "our DFT code", "values": {"volume": 17.16, "a": 5.482, "b": 6.239, "c": 3.01}, "minus_measured": {"volume": 0.56, "a": 0.054, "b": 0.056, "c": 0.042}, "volume_above_measured_percent": 3.4, "vCPU_hours": 0.058, "longest_run": "Our DFT code, PBE relaxation (6 atoms, 168 k-points, 6 steps): 10 s on 4 vCPUs (AMD EPYC)"}, {"method": "PBEsol", "program": "our DFT code", "values": {"volume": 16.54, "a": 5.427, "b": 6.166, "c": 2.966}, "minus_measured": {"volume": -0.06, "a": -0.001, "b": -0.017, "c": -0.002}, "volume_above_measured_percent": -0.4, "vCPU_hours": 0.042, "longest_run": "Our DFT code, PBEsol single point with band energies (6 atoms, 224 k-points, bands at 228 k-points): 7 s on 4 vCPUs (AMD EPYC)"}, {"method": "PBEsol", "program": "VASP 6.6.1", "values": {"volume": 16.56, "a": 5.429, "b": 6.168, "c": 2.967}, "minus_measured": {"volume": -0.04, "a": 0.001, "b": -0.015, "c": -0.001}, "volume_above_measured_percent": -0.3}, {"method": "revPBE", "program": "our DFT code", "values": {"volume": 17.37, "a": 5.502, "b": 6.264, "c": 3.024}, "minus_measured": {"volume": 0.77, "a": 0.074, "b": 0.081, "c": 0.056}, "volume_above_measured_percent": 4.6, "vCPU_hours": 0.05, "longest_run": "Our DFT code, revPBE single point with band energies (6 atoms, 216 k-points, bands at 206 k-points): 7 s on 4 vCPUs (AMD EPYC)"}, {"method": "RPBE", "program": "our DFT code", "values": {"volume": 17.46, "a": 5.51, "b": 6.274, "c": 3.03}, "minus_measured": {"volume": 0.86, "a": 0.082, "b": 0.091, "c": 0.062}, "volume_above_measured_percent": 5.2, "vCPU_hours": 0.052, "longest_run": "Our DFT code, RPBE single point with band energies (6 atoms, 216 k-points, bands at 206 k-points): 8 s on 4 vCPUs (AMD EPYC)"}], "GGAs with dispersion forces": [{"method": "BEEF-vdW", "program": "VASP 6.6.1", "values": {"volume": 17.42, "a": 5.509, "b": 6.276, "c": 3.024}, "minus_measured": {"volume": 0.82, "a": 0.081, "b": 0.093, "c": 0.056}, "volume_above_measured_percent": 4.9}, {"method": "optB86b-vdW", "program": "VASP 6.6.1", "values": {"volume": 16.9, "a": 5.458, "b": 6.209, "c": 2.992}, "minus_measured": {"volume": 0.3, "a": 0.03, "b": 0.026, "c": 0.024}, "volume_above_measured_percent": 1.8}, {"method": "optB88-vdW", "program": "VASP 6.6.1", "values": {"volume": 17.28, "a": 5.482, "b": 6.253, "c": 3.024}, "minus_measured": {"volume": 0.68, "a": 0.054, "b": 0.07, "c": 0.056}, "volume_above_measured_percent": 4.1}, {"method": "PBE+D3", "program": "our DFT code", "values": {"volume": 16.62, "a": 5.436, "b": 6.181, "c": 2.967}, "minus_measured": {"volume": 0.02, "a": 0.008, "b": -0.002, "c": -0.001}, "volume_above_measured_percent": 0.1, "vCPU_hours": 0.044, "longest_run": "Our DFT code, PBE+D3 single point with band energies (6 atoms, 224 k-points, bands at 228 k-points): 7 s on 4 vCPUs (AMD EPYC)"}, {"method": "rev-vdW-DF2", "program": "VASP 6.6.1", "values": {"volume": 16.98, "a": 5.464, "b": 6.217, "c": 2.999}, "minus_measured": {"volume": 0.38, "a": 0.036, "b": 0.034, "c": 0.031}, "volume_above_measured_percent": 2.3}, {"method": "revPBE+D3", "program": "our DFT code", "values": {"volume": 16.33, "a": 5.413, "b": 6.152, "c": 2.942}, "minus_measured": {"volume": -0.27, "a": -0.015, "b": -0.031, "c": -0.026}, "volume_above_measured_percent": -1.6, "vCPU_hours": 0.048, "longest_run": "Our DFT code, revPBE+D3 single point with band energies (6 atoms, 240 k-points, bands at 228 k-points): 8 s on 4 vCPUs (AMD EPYC)"}, {"method": "rVV10", "program": "VASP 6.6.1", "values": {"volume": 17.81, "a": 5.544, "b": 6.314, "c": 3.053}, "minus_measured": {"volume": 1.21, "a": 0.116, "b": 0.131, "c": 0.085}, "volume_above_measured_percent": 7.3}, {"method": "vdW-DF-cx", "program": "VASP 6.6.1", "values": {"volume": 16.66, "a": 5.438, "b": 6.183, "c": 2.973}, "minus_measured": {"volume": 0.06, "a": 0.01, "b": 0.0, "c": 0.005}, "volume_above_measured_percent": 0.4}, {"method": "vdW-DF2", "program": "VASP 6.6.1", "values": {"volume": 19.08, "a": 5.631, "b": 6.449, "c": 3.152}, "minus_measured": {"volume": 2.48, "a": 0.203, "b": 0.266, "c": 0.184}, "volume_above_measured_percent": 14.9}, {"method": "vdW-DF3-opt2", "program": "VASP 6.6.1", "values": {"volume": 16.92, "a": 5.457, "b": 6.211, "c": 2.996}, "minus_measured": {"volume": 0.32, "a": 0.029, "b": 0.028, "c": 0.028}, "volume_above_measured_percent": 1.9}], "meta-GGAs": [{"method": "LAK", "program": "VASP 6.6.1", "values": {"volume": 17.55, "a": 5.493, "b": 6.302, "c": 3.042}, "minus_measured": {"volume": 0.95, "a": 0.065, "b": 0.119, "c": 0.074}, "volume_above_measured_percent": 5.7}, {"method": "MS2", "program": "VASP 6.6.1", "values": {"volume": 16.47, "a": 5.41, "b": 6.179, "c": 2.956}, "minus_measured": {"volume": -0.13, "a": -0.018, "b": -0.004, "c": -0.012}, "volume_above_measured_percent": -0.8}, {"method": "OFR2", "program": "VASP 6.6.1", "values": {"volume": 16.66, "a": 5.421, "b": 6.18, "c": 2.984}, "minus_measured": {"volume": 0.06, "a": -0.007, "b": -0.003, "c": 0.016}, "volume_above_measured_percent": 0.4}, {"method": "revTPSS", "program": "VASP 6.6.1", "values": {"volume": 16.57, "a": 5.434, "b": 6.187, "c": 2.958}, "minus_measured": {"volume": -0.03, "a": 0.006, "b": 0.004, "c": -0.01}, "volume_above_measured_percent": -0.2}, {"method": "r²SCAN", "program": "our DFT code", "values": {"volume": 16.86, "a": 5.435, "b": 6.202, "c": 3.001}, "minus_measured": {"volume": 0.26, "a": 0.007, "b": 0.019, "c": 0.033}, "volume_above_measured_percent": 1.6, "vCPU_hours": 0.053, "longest_run": "Our DFT code, r²SCAN single point with band energies (6 atoms, 224 k-points, bands at 228 k-points): 9 s on 4 vCPUs (AMD EPYC)"}, {"method": "r²SCAN", "program": "VASP 6.6.1", "values": {"volume": 16.86, "a": 5.435, "b": 6.204, "c": 3}, "minus_measured": {"volume": 0.26, "a": 0.007, "b": 0.021, "c": 0.032}, "volume_above_measured_percent": 1.5}, {"method": "r²SCAN", "program": "ABINIT 10.8.3", "values": {"volume": 16.9, "a": 5.438, "b": 6.21, "c": 3.003}, "minus_measured": {"volume": 0.3, "a": 0.01, "b": 0.027, "c": 0.035}, "volume_above_measured_percent": 1.8}, {"method": "r²SCAN+D3", "program": "our DFT code", "values": {"volume": 16.61, "a": 5.415, "b": 6.175, "c": 2.981}, "minus_measured": {"volume": 0.01, "a": -0.013, "b": -0.008, "c": 0.013}, "volume_above_measured_percent": 0.1, "vCPU_hours": 0.056, "longest_run": "Our DFT code, r²SCAN+D3 single point with band energies (6 atoms, 224 k-points, bands at 228 k-points): 9 s on 4 vCPUs (AMD EPYC)"}, {"method": "r²SCAN+D4", "program": "our DFT code", "values": {"volume": 16.7, "a": 5.422, "b": 6.185, "c": 2.988}, "minus_measured": {"volume": 0.1, "a": -0.006, "b": 0.002, "c": 0.02}, "volume_above_measured_percent": 0.6, "vCPU_hours": 0.063, "longest_run": "Our DFT code, r²SCAN+D4 relaxation (6 atoms, 168 k-points, 6 steps): 16 s on 4 vCPUs (AMD EPYC)"}, {"method": "r²SCAN+rVV10", "program": "our DFT code", "values": {"volume": 16.71, "a": 5.424, "b": 6.186, "c": 2.988}, "minus_measured": {"volume": 0.11, "a": -0.004, "b": 0.003, "c": 0.02}, "volume_above_measured_percent": 0.7, "vCPU_hours": 0.088, "longest_run": "Our DFT code, r²SCAN+rVV10 single point with band energies (6 atoms, 224 k-points, bands at 10 k-points): 9 s on 4 vCPUs (AMD EPYC)"}, {"method": "r²SCAN-L", "program": "VASP 6.6.1", "values": {"volume": 17.17, "a": 5.467, "b": 6.245, "c": 3.017}, "minus_measured": {"volume": 0.57, "a": 0.039, "b": 0.062, "c": 0.049}, "volume_above_measured_percent": 3.4}, {"method": "SCAN", "program": "VASP 6.6.1", "values": {"volume": 16.61, "a": 5.413, "b": 6.177, "c": 2.98}, "minus_measured": {"volume": 0.01, "a": -0.015, "b": -0.006, "c": 0.012}, "volume_above_measured_percent": 0.0}], "hybrid functionals": [{"method": "B3LYP", "program": "our DFT code", "values": {"volume": 17.46, "a": 5.477, "b": 6.278, "c": 3.046}, "minus_measured": {"volume": 0.86, "a": 0.049, "b": 0.095, "c": 0.078}, "volume_above_measured_percent": 5.1, "vCPU_hours": 0.68, "longest_run": "Our DFT code, B3LYP relaxation (6 atoms, 72 k-points, 6 steps): 45 s on 16 vCPUs (Intel Xeon)"}, {"method": "HSE06", "program": "our DFT code", "values": {"volume": 16.52, "a": 5.409, "b": 6.177, "c": 2.966}, "minus_measured": {"volume": -0.08, "a": -0.019, "b": -0.006, "c": -0.002}, "volume_above_measured_percent": -0.5, "vCPU_hours": 0.61, "longest_run": "Our DFT code, HSE06 single point (6 atoms, 72 k-points, spin-polarised): 54 s on 16 vCPUs (Intel Xeon)"}, {"method": "HSE06", "program": "VASP 6.6.1", "values": {"volume": 16.52, "a": 5.406, "b": 6.179, "c": 2.967}, "minus_measured": {"volume": -0.08, "a": -0.022, "b": -0.004, "c": -0.001}, "volume_above_measured_percent": -0.5}, {"method": "HSE06+D3", "program": "our DFT code", "values": {"volume": 15.92, "a": 5.359, "b": 6.112, "c": 2.916}, "minus_measured": {"volume": -0.68, "a": -0.069, "b": -0.071, "c": -0.052}, "volume_above_measured_percent": -4.1, "vCPU_hours": 0.57, "longest_run": "Our DFT code, HSE06+D3 single point (6 atoms, 108 k-points, spin-polarised): 37 s on 16 vCPUs (AMD EPYC)"}, {"method": "HSEsol", "program": "our DFT code", "values": {"volume": 16.18, "a": 5.377, "b": 6.135, "c": 2.942}, "minus_measured": {"volume": -0.42, "a": -0.051, "b": -0.048, "c": -0.026}, "volume_above_measured_percent": -2.6, "vCPU_hours": 1.7, "longest_run": "Our DFT code, HSEsol single point with band energies (6 atoms, 225 k-points, bands at 7 k-points): 2.0 min on 16 vCPUs (AMD EPYC)"}, {"method": "PBE0", "program": "our DFT code", "values": {"volume": 16.52, "a": 5.408, "b": 6.179, "c": 2.966}, "minus_measured": {"volume": -0.08, "a": -0.02, "b": -0.004, "c": -0.002}, "volume_above_measured_percent": -0.5, "vCPU_hours": 0.87, "longest_run": "Our DFT code, PBE0 single point (6 atoms, 72 k-points, spin-polarised): 70 s on 16 vCPUs (Intel Xeon)"}, {"method": "r²SCAN0", "program": "our DFT code", "values": {"volume": 16.39, "a": 5.384, "b": 6.161, "c": 2.964}, "minus_measured": {"volume": -0.21, "a": -0.044, "b": -0.022, "c": -0.004}, "volume_above_measured_percent": -1.3, "vCPU_hours": 0.91, "longest_run": "Our DFT code, r²SCAN0 single point (6 atoms, 72 k-points, spin-polarised): 83 s on 16 vCPUs (Intel Xeon)"}, {"method": "r²SCANh", "program": "our DFT code", "values": {"volume": 16.65, "a": 5.414, "b": 6.185, "c": 2.984}, "minus_measured": {"volume": 0.05, "a": -0.014, "b": 0.002, "c": 0.016}, "volume_above_measured_percent": 0.3, "vCPU_hours": 0.76, "longest_run": "Our DFT code, r²SCANh single point (6 atoms, 72 k-points, spin-polarised): 51 s on 16 vCPUs (Intel Xeon)"}]}}